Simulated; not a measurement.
{"formula": "ErFeO3", "space_group": "Pnma", "property": "cell", "units": {"volume": "Å³ per atom", "a": "Å", "b": "Å", "c": "Å"}, "notes": ["The measured volume is a single paper's, mostly at room temperature, and other papers' can differ from it by 1 or 2%.", "A calculated cell leaves out zero-point and thermal expansion, unless its method names them.", "The starting structure is a measured one from the Crystallography Open Database, with 20 atoms in the primitive cell.", "Our PAW files hold the 4f electrons of Er in the core, as those of a trivalent ion, so its 4f moments and levels are left out unless a method treats that shell by name.", "The ground states with a U are in r²SCAN+U (U = 2.5 eV on Fe) and PBE+U (U = 3.5 eV on Fe).", "Each ground state has the lowest of a few collinear magnetic orders, which needn't be the real crystal's.", "A method without structure_from relaxed the crystal itself. Its time sums all of its runs on this crystal, with any search of magnetic orders. A method with structure_from starts from that ground state, whose runs its time leaves out, and so does one with relaxed_again_from, which then relaxes the crystal by its own method. Runs on elements and free atoms, which many crystals share, are mostly left out too. Machines differ, so like runs' times can differ severalfold. K-points are counted before symmetry."], "measured": [{"quantity": "volume", "value": 11.15, "conditions": "at an unlisted temperature", "source": "Marezio et al., Acta Crystallographica B 26, 2008, 1970; COD 2107087"}, {"quantity": "a", "value": 5.582, "conditions": "at an unlisted temperature", "source": "Marezio et al., Acta Crystallographica B 26, 2008, 1970; COD 2107087"}, {"quantity": "b", "value": 7.591, "conditions": "at an unlisted temperature", "source": "Marezio et al., Acta Crystallographica B 26, 2008, 1970; COD 2107087"}, {"quantity": "c", "value": 5.263, "conditions": "at an unlisted temperature", "source": "Marezio et al., Acta Crystallographica B 26, 2008, 1970; COD 2107087"}], "calculated": {"the local density approximation": [{"method": "LDA", "program": "dft", "notes": ["The ground state's runs didn't search the filling of the open d or f shell, so a state of lower energy, perhaps with a gap, may have been missed."], "values": {"volume": 9.6, "a": 5.429, "b": 7.163, "c": 4.939}, "minus_measured": {"volume": -1.55, "a": -0.153, "b": -0.428, "c": -0.324}, "volume_above_measured_percent": -13.9, "magnetic_order": "ferromagnetic", "vCPU_hours": 12, "longest_run": "LDA single point (80 atoms, 128 k-points, spin-polarised): 7.3 min on 16 vCPUs (AMD EPYC)"}], "GGAs": [{"method": "PBE", "program": "dft", "values": {"volume": 11.23, "a": 5.629, "b": 7.614, "c": 5.239}, "minus_measured": {"volume": 0.08, "a": 0.047, "b": 0.023, "c": -0.024}, "volume_above_measured_percent": 0.7, "magnetic_order": "antiferromagnetic", "vCPU_hours": 5.4, "longest_run": "PBE relaxation (20 atoms, 180 k-points, spin-polarised, 16 steps): 2.8 min on 16 vCPUs (AMD EPYC)"}, {"method": "PBEsol", "program": "dft", "values": {"volume": 10.75, "a": 5.58, "b": 7.47, "c": 5.158}, "minus_measured": {"volume": -0.4, "a": -0.002, "b": -0.121, "c": -0.105}, "volume_above_measured_percent": -3.6, "magnetic_order": "antiferromagnetic", "vCPU_hours": 8.4, "longest_run": "PBEsol single point (20 atoms, 96 k-points, spin-polarised, light settings): 13 min on 4 vCPUs (Intel Xeon)"}, {"method": "revPBE", "program": "dft", "values": {"volume": 11.49, "a": 5.653, "b": 7.698, "c": 5.28}, "minus_measured": {"volume": 0.34, "a": 0.071, "b": 0.107, "c": 0.017}, "volume_above_measured_percent": 3.0, "magnetic_order": "antiferromagnetic", "vCPU_hours": 4.8, "longest_run": "revPBE relaxation (20 atoms, 420 k-points, spin-polarised, 6 steps): 3.1 min on 16 vCPUs (Intel Xeon)"}, {"method": "RPBE", "program": "dft", "values": {"volume": 11.58, "a": 5.662, "b": 7.728, "c": 5.294}, "minus_measured": {"volume": 0.43, "a": 0.08, "b": 0.137, "c": 0.031}, "volume_above_measured_percent": 3.9, "magnetic_order": "antiferromagnetic", "vCPU_hours": 5.4, "longest_run": "RPBE relaxation (20 atoms, 420 k-points, spin-polarised, 6 steps): 2.5 min on 16 vCPUs (AMD EPYC)"}], "GGAs with dispersion forces": [{"method": "PBE+D3", "program": "dft", "values": {"volume": 11.03, "a": 5.609, "b": 7.551, "c": 5.206}, "minus_measured": {"volume": -0.12, "a": 0.027, "b": -0.04, "c": -0.057}, "volume_above_measured_percent": -1.1, "magnetic_order": "antiferromagnetic", "vCPU_hours": 9.5, "longest_run": "PBE+D3 relaxation (20 atoms, 200 k-points, spin-polarised, 12 steps): 9.9 min on 16 vCPUs (Intel Xeon)"}, {"method": "revPBE+D3", "program": "dft", "values": {"volume": 11.09, "a": 5.612, "b": 7.573, "c": 5.216}, "minus_measured": {"volume": -0.06, "a": 0.03, "b": -0.018, "c": -0.047}, "volume_above_measured_percent": -0.6, "magnetic_order": "antiferromagnetic", "vCPU_hours": 4.7, "longest_run": "revPBE+D3 relaxation (20 atoms, 200 k-points, spin-polarised, 9 steps): 3.8 min on 16 vCPUs (AMD EPYC)"}], "meta-GGAs": [{"method": "r²SCAN", "program": "dft", "values": {"volume": 10.98, "a": 5.574, "b": 7.556, "c": 5.212}, "minus_measured": {"volume": -0.17, "a": -0.008, "b": -0.035, "c": -0.051}, "volume_above_measured_percent": -1.6, "magnetic_order": "antiferromagnetic", "vCPU_hours": 2.5, "longest_run": "r²SCAN single point (40 atoms, 36 k-points, spin-polarised, light settings): 52 s on 16 vCPUs (Intel Xeon)"}, {"method": "r²SCAN+D3", "program": "dft", "values": {"volume": 10.89, "a": 5.565, "b": 7.532, "c": 5.197}, "minus_measured": {"volume": -0.26, "a": -0.017, "b": -0.059, "c": -0.066}, "volume_above_measured_percent": -2.3, "magnetic_order": "antiferromagnetic", "vCPU_hours": 2.7, "longest_run": "r²SCAN+D3 relaxation (20 atoms, 90 k-points, spin-polarised, 7 steps): 59 s on 16 vCPUs (AMD EPYC)"}, {"method": "r²SCAN+D4", "program": "dft", "values": {"volume": 10.91, "a": 5.565, "b": 7.538, "c": 5.201}, "minus_measured": {"volume": -0.24, "a": -0.017, "b": -0.053, "c": -0.062}, "volume_above_measured_percent": -2.2, "magnetic_order": "antiferromagnetic", "vCPU_hours": 2.8, "longest_run": "r²SCAN+D4 relaxation (20 atoms, 90 k-points, spin-polarised, 7 steps): 68 s on 16 vCPUs (AMD EPYC)"}, {"method": "r²SCAN+rVV10", "program": "dft", "values": {"volume": 10.88, "a": 5.565, "b": 7.525, "c": 5.194}, "minus_measured": {"volume": -0.27, "a": -0.017, "b": -0.066, "c": -0.069}, "volume_above_measured_percent": -2.5, "magnetic_order": "antiferromagnetic", "vCPU_hours": 2.5, "longest_run": "r²SCAN+rVV10 relaxation (20 atoms, 54 k-points, spin-polarised, 7 steps): 50 s on 16 vCPUs (AMD EPYC)"}], "functionals with a Hubbard U": [{"method": "PBE+U", "program": "dft", "values": {"volume": 11.39, "a": 5.621, "b": 7.682, "c": 5.277}, "minus_measured": {"volume": 0.24, "a": 0.039, "b": 0.091, "c": 0.014}, "volume_above_measured_percent": 2.2, "magnetic_order": "antiferromagnetic", "vCPU_hours": 2.4, "longest_run": "PBE+U single point (20 atoms, 54 k-points, spin-polarised): 3.4 min on 4 vCPUs (Intel Xeon)"}, {"method": "r²SCAN+U", "program": "dft", "values": {"volume": 11.06, "a": 5.573, "b": 7.587, "c": 5.229}, "minus_measured": {"volume": -0.09, "a": -0.009, "b": -0.004, "c": -0.034}, "volume_above_measured_percent": -0.8, "magnetic_order": "antiferromagnetic", "vCPU_hours": 4.7, "longest_run": "r²SCAN+U relaxation (20 atoms, 54 k-points, spin-polarised, 13 steps): 7.5 min on 16 vCPUs (AMD EPYC)"}], "hybrid functionals": [{"method": "B3LYP", "program": "dft", "values": {"volume": 11.33, "a": 5.604, "b": 7.662, "c": 5.276}, "minus_measured": {"volume": 0.18, "a": 0.022, "b": 0.071, "c": 0.013}, "volume_above_measured_percent": 1.6, "magnetic_order": "antiferromagnetic", "vCPU_hours": 11, "longest_run": "B3LYP relaxation (20 atoms, 24 k-points, spin-polarised, 7 steps): 11 min on 16 vCPUs (AMD EPYC)"}, {"method": "HSE06", "program": "dft", "values": {"volume": 11.01, "a": 5.558, "b": 7.578, "c": 5.228}, "minus_measured": {"volume": -0.14, "a": -0.024, "b": -0.013, "c": -0.035}, "volume_above_measured_percent": -1.3, "magnetic_order": "antiferromagnetic", "vCPU_hours": 7.9, "longest_run": "HSE06 relaxation (20 atoms, 24 k-points, spin-polarised, 5 steps): 5.8 min on 16 vCPUs (AMD EPYC)"}, {"method": "HSE06+D3", "program": "dft", "values": {"volume": 10.79, "a": 5.532, "b": 7.515, "c": 5.191}, "minus_measured": {"volume": -0.36, "a": -0.05, "b": -0.076, "c": -0.072}, "volume_above_measured_percent": -3.2, "magnetic_order": "antiferromagnetic", "vCPU_hours": 9.0, "longest_run": "HSE06+D3 relaxation (20 atoms, 24 k-points, spin-polarised, 5 steps): 7.6 min on 16 vCPUs (Intel Xeon)"}, {"method": "HSEsol", "program": "dft", "values": {"volume": 10.73, "a": 5.521, "b": 7.502, "c": 5.18}, "minus_measured": {"volume": -0.42, "a": -0.061, "b": -0.089, "c": -0.083}, "volume_above_measured_percent": -3.8, "magnetic_order": "antiferromagnetic", "vCPU_hours": 9.8, "longest_run": "HSEsol relaxation (20 atoms, 24 k-points, spin-polarised, 7 steps): 8.9 min on 16 vCPUs (AMD EPYC)"}, {"method": "PBE0", "program": "dft", "values": {"volume": 11.01, "a": 5.559, "b": 7.576, "c": 5.228}, "minus_measured": {"volume": -0.14, "a": -0.023, "b": -0.015, "c": -0.035}, "volume_above_measured_percent": -1.3, "magnetic_order": "antiferromagnetic", "vCPU_hours": 9.1, "longest_run": "PBE0 relaxation (20 atoms, 24 k-points, spin-polarised, 5 steps): 8.2 min on 16 vCPUs (AMD EPYC)"}, {"method": "r²SCAN0", "program": "dft", "values": {"volume": 10.87, "a": 5.536, "b": 7.54, "c": 5.206}, "minus_measured": {"volume": -0.28, "a": -0.046, "b": -0.051, "c": -0.057}, "volume_above_measured_percent": -2.5, "magnetic_order": "antiferromagnetic", "vCPU_hours": 9.6, "longest_run": "r²SCAN0 relaxation (20 atoms, 24 k-points, spin-polarised, 5 steps): 6.8 min on 16 vCPUs (AMD EPYC)"}, {"method": "r²SCANh", "program": "dft", "values": {"volume": 10.93, "a": 5.558, "b": 7.55, "c": 5.211}, "minus_measured": {"volume": -0.22, "a": -0.024, "b": -0.041, "c": -0.052}, "volume_above_measured_percent": -1.9, "magnetic_order": "antiferromagnetic", "vCPU_hours": 7.7, "longest_run": "r²SCANh relaxation (20 atoms, 24 k-points, spin-polarised, 5 steps): 4.0 min on 16 vCPUs (AMD EPYC)"}]}}